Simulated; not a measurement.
{"formula": "CaSi2B2O8", "space_group": "Pnma", "property": "cell", "units": {"volume": "Å³ per atom", "a": "Å", "b": "Å", "c": "Å"}, "notes": ["The measured volume is a single paper's, mostly at room temperature, and other papers' can differ from it by 1 or 2%.", "A calculated cell leaves out zero-point and thermal expansion, unless its method names them.", "The starting structure is a measured one from the Crystallography Open Database, with 52 atoms in the primitive cell.", "A method without structure_from relaxed the crystal itself. Its time sums all of its runs on this crystal, with any search of magnetic orders. A method with structure_from starts from that ground state, whose runs its time leaves out, and so does one with relaxed_again_from, which then relaxes the crystal by its own method. Runs on elements and free atoms, which many crystals share, are mostly left out too. Machines differ, so like runs' times can differ severalfold. K-points are counted before symmetry."], "measured": [{"quantity": "volume", "value": 10.45, "conditions": "at 298 K", "source": "Sugiyama and Takéuchi, Zeitschrift für Kristallographie 173, 293, 1985; COD 9011472"}, {"quantity": "a", "value": 8.037, "conditions": "at 298 K", "source": "Sugiyama and Takéuchi, Zeitschrift für Kristallographie 173, 293, 1985; COD 9011472"}, {"quantity": "b", "value": 7.722, "conditions": "at 298 K", "source": "Sugiyama and Takéuchi, Zeitschrift für Kristallographie 173, 293, 1985; COD 9011472"}, {"quantity": "c", "value": 8.757, "conditions": "at 298 K", "source": "Sugiyama and Takéuchi, Zeitschrift für Kristallographie 173, 293, 1985; COD 9011472"}], "calculated": {"the local density approximation": [{"method": "LDA", "program": "dft", "values": {"volume": 10.13, "a": 7.939, "b": 7.652, "c": 8.674}, "minus_measured": {"volume": -0.32, "a": -0.098, "b": -0.07, "c": -0.083}, "volume_above_measured_percent": -3.0, "vCPU_hours": 0.29, "longest_run": "LDA relaxation (52 atoms, 3×3×3 k-mesh, 6 steps): 16 s on 16 vCPUs (AMD EPYC)"}], "GGAs": [{"method": "BLYP", "program": "dft", "values": {"volume": 11.06, "a": 8.225, "b": 7.849, "c": 8.911}, "minus_measured": {"volume": 0.61, "a": 0.188, "b": 0.127, "c": 0.154}, "volume_above_measured_percent": 5.9, "vCPU_hours": 0.36, "longest_run": "BLYP relaxation (52 atoms, 3×3×3 k-mesh, 7 steps): 29 s on 16 vCPUs (Intel Xeon)"}, {"method": "PBE", "program": "dft", "values": {"volume": 10.83, "a": 8.149, "b": 7.802, "c": 8.857}, "minus_measured": {"volume": 0.38, "a": 0.112, "b": 0.08, "c": 0.1}, "volume_above_measured_percent": 3.6, "vCPU_hours": 0.27, "longest_run": "PBE single point with band energies (52 atoms, 3×3×3 k-mesh, bands at 42 k-points): 22 s on 16 vCPUs (AMD EPYC)"}, {"method": "PBEsol", "program": "dft", "values": {"volume": 10.49, "a": 8.048, "b": 7.73, "c": 8.771}, "minus_measured": {"volume": 0.04, "a": 0.011, "b": 0.008, "c": 0.014}, "volume_above_measured_percent": 0.4, "vCPU_hours": 0.33, "longest_run": "PBEsol single point with band energies (52 atoms, 3×3×3 k-mesh, bands at 42 k-points): 33 s on 16 vCPUs (AMD EPYC)"}, {"method": "revPBE", "program": "dft", "values": {"volume": 11.1, "a": 8.23, "b": 7.862, "c": 8.923}, "minus_measured": {"volume": 0.65, "a": 0.193, "b": 0.14, "c": 0.166}, "volume_above_measured_percent": 6.2, "vCPU_hours": 0.28, "longest_run": "revPBE single point (52 atoms, 72 k-points): 21 s on 16 vCPUs (AMD EPYC)"}, {"method": "RPBE", "program": "dft", "values": {"volume": 11.19, "a": 8.254, "b": 7.879, "c": 8.945}, "minus_measured": {"volume": 0.74, "a": 0.217, "b": 0.157, "c": 0.188}, "volume_above_measured_percent": 7.0, "vCPU_hours": 0.26, "longest_run": "RPBE single point (52 atoms, 72 k-points): 16 s on 16 vCPUs (AMD EPYC)"}], "GGAs with dispersion forces": [{"method": "PBE+D3", "program": "dft", "values": {"volume": 10.57, "a": 8.047, "b": 7.761, "c": 8.799}, "minus_measured": {"volume": 0.12, "a": 0.01, "b": 0.039, "c": 0.042}, "volume_above_measured_percent": 1.1, "vCPU_hours": 0.38, "longest_run": "PBE+D3 single point (52 atoms, 3×3×3 k-mesh, spin-polarised): 41 s on 16 vCPUs (Intel Xeon)"}, {"method": "revPBE+D3", "program": "dft", "values": {"volume": 10.56, "a": 8.011, "b": 7.782, "c": 8.808}, "minus_measured": {"volume": 0.11, "a": -0.026, "b": 0.06, "c": 0.051}, "volume_above_measured_percent": 1.0, "vCPU_hours": 0.29, "longest_run": "revPBE+D3 single point with band energies (52 atoms, 3×3×3 k-mesh, bands at 42 k-points): 24 s on 16 vCPUs (AMD EPYC)"}], "meta-GGAs": [{"method": "r²SCAN", "program": "dft", "values": {"volume": 10.49, "a": 8.038, "b": 7.734, "c": 8.773}, "minus_measured": {"volume": 0.04, "a": 0.001, "b": 0.012, "c": 0.016}, "volume_above_measured_percent": 0.4, "vCPU_hours": 0.3, "H100_GPU_hours": 0.0011, "longest_run": "r²SCAN single point (52 atoms, 3×3×3 k-mesh, spin-polarised): 71 s on 4 vCPUs (Intel Xeon Platinum 8488C)"}, {"method": "r²SCAN+D3", "program": "dft", "values": {"volume": 10.38, "a": 7.995, "b": 7.715, "c": 8.747}, "minus_measured": {"volume": -0.07, "a": -0.042, "b": -0.007, "c": -0.01}, "volume_above_measured_percent": -0.7, "vCPU_hours": 0.29, "longest_run": "r²SCAN+D3 single point with band energies (52 atoms, 3×3×3 k-mesh, bands at 42 k-points): 17 s on 16 vCPUs (AMD EPYC)"}, {"method": "r²SCAN+D4", "program": "dft", "values": {"volume": 10.39, "a": 8, "b": 7.717, "c": 8.749}, "minus_measured": {"volume": -0.06, "a": -0.037, "b": -0.005, "c": -0.008}, "volume_above_measured_percent": -0.6, "vCPU_hours": 0.37, "longest_run": "r²SCAN+D4 relaxation (52 atoms, 3×3×3 k-mesh, 7 steps): 27 s on 16 vCPUs (AMD EPYC)"}, {"method": "r²SCAN+rVV10", "program": "dft", "values": {"volume": 10.37, "a": 7.987, "b": 7.721, "c": 8.746}, "minus_measured": {"volume": -0.08, "a": -0.05, "b": -0.001, "c": -0.011}, "volume_above_measured_percent": -0.8, "vCPU_hours": 0.33, "longest_run": "r²SCAN+rVV10 single point with band energies (52 atoms, 3×3×3 k-mesh, bands at 42 k-points): 19 s on 16 vCPUs (AMD EPYC)"}], "hybrid functionals": [{"method": "B3LYP", "program": "dft", "values": {"volume": 10.75, "a": 8.14, "b": 7.779, "c": 8.828}, "minus_measured": {"volume": 0.3, "a": 0.103, "b": 0.057, "c": 0.071}, "volume_above_measured_percent": 2.9, "vCPU_hours": 0.91, "H100_GPU_hours": 0.0011, "longest_run": "r²SCAN single point (52 atoms, 3×3×3 k-mesh, spin-polarised): 71 s on 4 vCPUs (Intel Xeon Platinum 8488C)"}, {"method": "HSE06", "program": "dft", "values": {"volume": 10.55, "a": 8.076, "b": 7.736, "c": 8.779}, "minus_measured": {"volume": 0.1, "a": 0.039, "b": 0.014, "c": 0.022}, "volume_above_measured_percent": 0.9, "vCPU_hours": 1.0, "H100_GPU_hours": 0.0011, "longest_run": "HSE06 relaxation (52 atoms, 8 k-points, 6 steps): 98 s on 16 vCPUs (AMD EPYC)"}, {"method": "HSE06+D3", "program": "dft", "values": {"volume": 10.29, "a": 7.978, "b": 7.692, "c": 8.722}, "minus_measured": {"volume": -0.16, "a": -0.059, "b": -0.03, "c": -0.035}, "volume_above_measured_percent": -1.5, "vCPU_hours": 0.86, "longest_run": "HSE06+D3 relaxation (52 atoms, 8 k-points, 6 steps): 60 s on 16 vCPUs (AMD EPYC)"}, {"method": "HSEsol", "program": "dft", "values": {"volume": 10.31, "a": 7.998, "b": 7.687, "c": 8.718}, "minus_measured": {"volume": -0.14, "a": -0.039, "b": -0.035, "c": -0.039}, "volume_above_measured_percent": -1.4, "vCPU_hours": 5.5, "H100_GPU_hours": 0.0011, "longest_run": "HSEsol relaxation (52 atoms, 8 k-points, 6 steps): 17 min on 16 vCPUs (Intel Xeon)"}, {"method": "PBE0", "program": "dft", "values": {"volume": 10.54, "a": 8.072, "b": 7.734, "c": 8.776}, "minus_measured": {"volume": 0.09, "a": 0.035, "b": 0.012, "c": 0.019}, "volume_above_measured_percent": 0.8, "vCPU_hours": 1.5, "H100_GPU_hours": 0.0011, "longest_run": "PBE0 single point (52 atoms, 3×3×3 k-mesh): 2.4 min on 16 vCPUs (Intel Xeon)"}, {"method": "r²SCAN0", "program": "dft", "values": {"volume": 10.34, "a": 8.003, "b": 7.698, "c": 8.73}, "minus_measured": {"volume": -0.11, "a": -0.034, "b": -0.024, "c": -0.027}, "volume_above_measured_percent": -1.0, "vCPU_hours": 1.0, "H100_GPU_hours": 0.0011, "longest_run": "r²SCAN0 relaxation (52 atoms, 8 k-points, 6 steps): 1.8 min on 16 vCPUs (AMD EPYC)"}, {"method": "r²SCANh", "program": "dft", "values": {"volume": 10.43, "a": 8.024, "b": 7.719, "c": 8.753}, "minus_measured": {"volume": -0.02, "a": -0.013, "b": -0.003, "c": -0.004}, "volume_above_measured_percent": -0.2, "vCPU_hours": 0.92, "H100_GPU_hours": 0.0011, "longest_run": "r²SCAN single point (52 atoms, 3×3×3 k-mesh, spin-polarised): 71 s on 4 vCPUs (Intel Xeon Platinum 8488C)"}]}}